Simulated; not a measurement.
{"formula": "NiSe2", "space_group": "Pa-3", "property": "Sommerfeld coefficient", "units": {"Sommerfeld coefficient": "mJ/(mol K²)"}, "notes": ["A measured coefficient includes the enhancement of the electrons' mass by phonons and by spin fluctuations.", "The measured volume is a single paper's, mostly at room temperature, and other papers' can differ from it by 1 or 2%.", "A value from a ground state's bands leaves out spin–orbit coupling.", "The starting structure is a measured one from the Crystallography Open Database, with 12 atoms in the primitive cell.", "The ground states with a U are in PBE+U (U = 6.2 eV on Ni).", "Each ground state has the lowest of a few collinear magnetic orders, which needn't be the real crystal's.", "A method without structure_from relaxed the crystal itself. Its time sums all of its runs on this crystal, with any search of magnetic orders. A method with structure_from starts from that ground state, whose runs its time leaves out, and so does one with relaxed_again_from, which then relaxes the crystal by its own method. Runs on elements and free atoms, which many crystals share, are mostly left out too. Machines differ, so like runs' times can differ severalfold. K-points are counted before symmetry."], "notes_on_several_methods": [{"methods": ["BLYP's bands alone, averaged over about 0.1 eV", "RPBE's bands alone, averaged over about 0.1 eV", "vdW-DF2's bands alone, averaged over about 0.1 eV", "MS2's bands alone, averaged over about 0.1 eV", "r²SCAN+D3's bands alone, averaged over about 0.1 eV", "r²SCAN+rVV10's bands alone, averaged over about 0.1 eV"], "note": "The ground state's runs didn't search the filling of the open d or f shell, so a state of lower energy, perhaps with a gap, may have been missed."}], "measured": [{"quantity": "Sommerfeld coefficient", "value": 8.5, "conditions": "give or take 1, by heat capacity", "source": "Inoue et al., Journal of the Physical Society of Japan, 1980"}], "calculated": {"the local density approximation": [{"method": "LDA's bands alone, averaged over about 0.1 eV", "program": "our DFT code", "values": {"Sommerfeld coefficient": 3.06}, "minus_measured": {"Sommerfeld coefficient": -5.44}, "volume_above_measured_percent": -9.1, "magnetic_order": "none", "vCPU_hours": 0.74, "longest_run": "Our DFT code, LDA relaxation (12 atoms, 250 k-points, 7 steps): 70 s on 4 vCPUs (Intel Xeon)"}], "GGAs": [{"method": "AM05's bands alone, averaged over about 0.1 eV", "program": "VASP 6.6.1", "values": {"Sommerfeld coefficient": 3.5}, "minus_measured": {"Sommerfeld coefficient": -5.0}, "volume_above_measured_percent": -6.9, "magnetic_order": "none"}, {"method": "BLYP's bands alone, averaged over about 0.1 eV", "program": "our DFT code", "qualified_as": {"Sommerfeld coefficient": "in its own antiferromagnetic order"}, "values": {"Sommerfeld coefficient": 4.04}, "minus_measured": {"Sommerfeld coefficient": -4.46}, "volume_above_measured_percent": 9.3, "magnetic_order": "antiferromagnetic, undecided", "vCPU_hours": 2.3, "longest_run": "Our DFT code, BLYP single point (24 atoms, 64 k-points, spin-polarised, light settings): 3.4 min on 4 vCPUs (Intel Xeon)"}, {"method": "PBE's bands alone, averaged over about 0.1 eV", "program": "VASP 6.6.1", "values": {"Sommerfeld coefficient": 4.2}, "minus_measured": {"Sommerfeld coefficient": -4.3}, "volume_above_measured_percent": -1.1, "magnetic_order": "none"}, {"method": "PBE's bands alone, averaged over about 0.1 eV", "program": "our DFT code", "values": {"Sommerfeld coefficient": 4.31}, "minus_measured": {"Sommerfeld coefficient": -4.19}, "volume_above_measured_percent": -1.2, "magnetic_order": "none", "vCPU_hours": 1.0, "longest_run": "Our DFT code, PBE relaxation (12 atoms, 250 k-points, 6 steps): 86 s on 4 vCPUs (Intel Xeon)"}, {"method": "PBEsol's bands alone, averaged over about 0.1 eV", "program": "our DFT code", "values": {"Sommerfeld coefficient": 3.37}, "minus_measured": {"Sommerfeld coefficient": -5.13}, "volume_above_measured_percent": -6.7, "magnetic_order": "none", "vCPU_hours": 0.67, "longest_run": "Our DFT code, PBEsol relaxation (12 atoms, 250 k-points, 7 steps): 76 s on 4 vCPUs (Intel Xeon)"}, {"method": "PBEsol's bands alone, averaged over about 0.1 eV", "program": "VASP 6.6.1", "values": {"Sommerfeld coefficient": 3.43}, "minus_measured": {"Sommerfeld coefficient": -5.07}, "volume_above_measured_percent": -6.5, "magnetic_order": "none"}, {"method": "revPBE's bands alone, averaged over about 0.1 eV", "program": "our DFT code", "values": {"Sommerfeld coefficient": 4.82}, "minus_measured": {"Sommerfeld coefficient": -3.68}, "volume_above_measured_percent": 1.7, "magnetic_order": "none", "vCPU_hours": 1.6, "longest_run": "Our DFT code, revPBE single point (24 atoms, 128 k-points, spin-polarised, light settings): 2.7 min on 16 vCPUs (Intel Xeon)"}, {"method": "RPBE's bands alone, averaged over about 0.1 eV", "program": "our DFT code", "qualified_as": {"Sommerfeld coefficient": "in its own antiferromagnetic order"}, "values": {"Sommerfeld coefficient": 4.38}, "minus_measured": {"Sommerfeld coefficient": -4.12}, "volume_above_measured_percent": 3.3, "magnetic_order": "antiferromagnetic, undecided", "vCPU_hours": 6.5, "longest_run": "Our DFT code, RPBE relaxation (12 atoms, 432 k-points, spin-polarised, 7 steps): 9.7 min on 16 vCPUs (AMD EPYC)"}], "GGAs with dispersion forces": [{"method": "BEEF-vdW's bands alone, averaged over about 0.1 eV", "program": "VASP 6.6.1", "values": {"Sommerfeld coefficient": 4.69}, "minus_measured": {"Sommerfeld coefficient": -3.81}, "volume_above_measured_percent": 2.9, "magnetic_order": "none"}, {"method": "optB86b-vdW's bands alone, averaged over about 0.1 eV", "program": "VASP 6.6.1", "values": {"Sommerfeld coefficient": 3.76}, "minus_measured": {"Sommerfeld coefficient": -4.74}, "volume_above_measured_percent": -2.8, "magnetic_order": "none"}, {"method": "optB88-vdW's bands alone, averaged over about 0.1 eV", "program": "VASP 6.6.1", "values": {"Sommerfeld coefficient": 3.96}, "minus_measured": {"Sommerfeld coefficient": -4.54}, "volume_above_measured_percent": 0.0, "magnetic_order": "none"}, {"method": "PBE+D3's bands alone, averaged over about 0.1 eV", "program": "our DFT code", "caution": "Some of these results are doubtful; see the notes after them.", "values": {"Sommerfeld coefficient": 3.67}, "minus_measured": {"Sommerfeld coefficient": -4.83}, "volume_above_measured_percent": -5.3, "magnetic_order": "none", "vCPU_hours": 0.94, "longest_run": "Our DFT code, PBE+D3 relaxation (12 atoms, 250 k-points, 6 steps): 83 s on 4 vCPUs (Intel Xeon)", "notes_on_the_results": {"notes": ["D3's coefficients change steeply with this crystal's size, which may have given it a false cell, energy, modulus or magnetic order."]}}, {"method": "rev-vdW-DF2's bands alone, averaged over about 0.1 eV", "program": "VASP 6.6.1", "values": {"Sommerfeld coefficient": 3.8}, "minus_measured": {"Sommerfeld coefficient": -4.7}, "volume_above_measured_percent": -2.7, "magnetic_order": "none"}, {"method": "revPBE+D3's bands alone, averaged over about 0.1 eV", "program": "our DFT code", "caution": "Some of these results are doubtful; see the notes after them.", "values": {"Sommerfeld coefficient": 3.53}, "minus_measured": {"Sommerfeld coefficient": -4.97}, "volume_above_measured_percent": -6.9, "magnetic_order": "none", "vCPU_hours": 0.87, "longest_run": "Our DFT code, revPBE+D3 relaxation (12 atoms, 250 k-points, 6 steps): 83 s on 4 vCPUs (Intel Xeon)", "notes_on_the_results": {"notes": ["D3's coefficients change steeply with this crystal's size, which may have given it a false cell, energy, modulus or magnetic order."]}}, {"method": "rVV10's bands alone, averaged over about 0.1 eV", "program": "VASP 6.6.1", "values": {"Sommerfeld coefficient": 4.49}, "minus_measured": {"Sommerfeld coefficient": -4.01}, "volume_above_measured_percent": 3.5, "magnetic_order": "none"}, {"method": "vdW-DF-cx's bands alone, averaged over about 0.1 eV", "program": "VASP 6.6.1", "values": {"Sommerfeld coefficient": 3.46}, "minus_measured": {"Sommerfeld coefficient": -5.04}, "volume_above_measured_percent": -5.0, "magnetic_order": "none"}, {"method": "vdW-DF2's bands alone, averaged over about 0.1 eV", "program": "VASP 6.6.1", "qualified_as": {"Sommerfeld coefficient": "in its own antiferromagnetic order"}, "values": {"Sommerfeld coefficient": 3.85}, "minus_measured": {"Sommerfeld coefficient": -4.65}, "volume_above_measured_percent": 15.5, "magnetic_order": "antiferromagnetic"}, {"method": "vdW-DF3-opt2's bands alone, averaged over about 0.1 eV", "program": "VASP 6.6.1", "values": {"Sommerfeld coefficient": 3.68}, "minus_measured": {"Sommerfeld coefficient": -4.82}, "volume_above_measured_percent": -3.1, "magnetic_order": "none"}], "meta-GGAs": [{"method": "LAK's bands alone, averaged over about 0.1 eV", "program": "VASP 6.6.1", "qualified_as": {"Sommerfeld coefficient": "since those have a gap"}, "values": {"Sommerfeld coefficient": 0.0}, "minus_measured": {"Sommerfeld coefficient": -8.5}, "volume_above_measured_percent": 13.0, "magnetic_order": "antiferromagnetic"}, {"method": "MS2's bands alone, averaged over about 0.1 eV", "program": "VASP 6.6.1", "qualified_as": {"Sommerfeld coefficient": "in its own antiferromagnetic order"}, "values": {"Sommerfeld coefficient": 0.273}, "minus_measured": {"Sommerfeld coefficient": -8.227}, "volume_above_measured_percent": 1.9, "magnetic_order": "antiferromagnetic"}, {"method": "revTPSS's bands alone, averaged over about 0.1 eV", "program": "VASP 6.6.1", "values": {"Sommerfeld coefficient": 3.13}, "minus_measured": {"Sommerfeld coefficient": -5.37}, "volume_above_measured_percent": -5.5, "magnetic_order": "none"}, {"method": "r²SCAN's bands alone, averaged over about 0.1 eV", "program": "our DFT code", "qualified_as": {"Sommerfeld coefficient": "since those have a gap"}, "values": {"Sommerfeld coefficient": 0.0}, "minus_measured": {"Sommerfeld coefficient": -8.5}, "volume_above_measured_percent": 3.7, "magnetic_order": "antiferromagnetic", "vCPU_hours": 9.4, "longest_run": "Our DFT code, r²SCAN single point with band energies (24 atoms, 216 k-points, bands at 96 k-points, spin-polarised): 8.3 min on 16 vCPUs (Intel Xeon)"}, {"method": "r²SCAN's bands alone, averaged over about 0.1 eV", "program": "VASP 6.6.1", "qualified_as": {"Sommerfeld coefficient": "since those have a gap"}, "values": {"Sommerfeld coefficient": 0.0}, "minus_measured": {"Sommerfeld coefficient": -8.5}, "volume_above_measured_percent": 3.7, "magnetic_order": "antiferromagnetic"}, {"method": "r²SCAN+D3's bands alone, averaged over about 0.1 eV", "program": "our DFT code", "qualified_as": {"Sommerfeld coefficient": "in its own antiferromagnetic order"}, "values": {"Sommerfeld coefficient": 1.31}, "minus_measured": {"Sommerfeld coefficient": -7.19}, "volume_above_measured_percent": 1.1, "magnetic_order": "antiferromagnetic", "vCPU_hours": 6.9, "longest_run": "Our DFT code, r²SCAN+D3 relaxation (12 atoms, 250 k-points, spin-polarised, 8 steps): 2.9 min on 16 vCPUs (Intel Xeon)"}, {"method": "r²SCAN+D4's bands alone, averaged over about 0.1 eV", "program": "our DFT code", "qualified_as": {"Sommerfeld coefficient": "since those have a gap"}, "values": {"Sommerfeld coefficient": 0.0}, "minus_measured": {"Sommerfeld coefficient": -8.5}, "volume_above_measured_percent": 2.1, "magnetic_order": "antiferromagnetic", "vCPU_hours": 12, "longest_run": "Our DFT code, r²SCAN+D4 single point (12 atoms, 250 k-points, spin-polarised, light settings): 4.9 min on 4 vCPUs (AMD EPYC)"}, {"method": "r²SCAN+rVV10's bands alone, averaged over about 0.1 eV", "program": "our DFT code", "qualified_as": {"Sommerfeld coefficient": "in its own antiferromagnetic order"}, "values": {"Sommerfeld coefficient": 1.28}, "minus_measured": {"Sommerfeld coefficient": -7.22}, "volume_above_measured_percent": 1.6, "magnetic_order": "antiferromagnetic", "vCPU_hours": 5.2, "longest_run": "Our DFT code, r²SCAN+rVV10 single point (12 atoms, 250 k-points, spin-polarised, light settings): 6.2 min on 4 vCPUs (Intel Xeon)"}], "functionals with a Hubbard U": [{"method": "PBE+U's bands alone, averaged over about 0.1 eV", "program": "our DFT code", "qualified_as": {"Sommerfeld coefficient": "since those have a gap"}, "values": {"Sommerfeld coefficient": 0.0}, "minus_measured": {"Sommerfeld coefficient": -8.5}, "volume_above_measured_percent": 11.2, "magnetic_order": "antiferromagnetic", "vCPU_hours": 8.0, "longest_run": "Our DFT code, PBE+U relaxation (12 atoms, 250 k-points, spin-polarised, 9 steps): 5.0 min on 16 vCPUs (AMD EPYC)"}], "hybrid functionals": [{"method": "B3LYP's bands alone, averaged over about 0.1 eV", "program": "our DFT code", "qualified_as": {"Sommerfeld coefficient": "since those have a gap"}, "values": {"Sommerfeld coefficient": 0.0}, "minus_measured": {"Sommerfeld coefficient": -8.5}, "volume_above_measured_percent": 13.2, "magnetic_order": "antiferromagnetic", "vCPU_hours": 15, "longest_run": "Our DFT code, B3LYP single point with band energies (24 atoms, 18 k-points, bands at 7 k-points, spin-polarised): 7.0 min on 32 vCPUs (Intel Xeon)"}, {"method": "HSE06's bands alone, averaged over about 0.1 eV", "program": "our DFT code", "qualified_as": {"Sommerfeld coefficient": "since those have a gap"}, "values": {"Sommerfeld coefficient": 0.0}, "minus_measured": {"Sommerfeld coefficient": -8.5}, "volume_above_measured_percent": 6.4, "magnetic_order": "antiferromagnetic", "vCPU_hours": 45, "longest_run": "Our DFT code, HSE06 relaxation (24 atoms, 16 k-points, spin-polarised, 5 steps): 33 min on 32 vCPUs (Intel Xeon)"}, {"method": "HSE06+D3's bands alone, averaged over about 0.1 eV", "program": "our DFT code", "qualified_as": {"Sommerfeld coefficient": "since those have a gap"}, "caution": "Some of these results are doubtful; see the notes after them.", "values": {"Sommerfeld coefficient": 0.0}, "minus_measured": {"Sommerfeld coefficient": -8.5}, "volume_above_measured_percent": 0.8, "magnetic_order": "antiferromagnetic", "vCPU_hours": 73, "longest_run": "Our DFT code, HSE06+D3 relaxation (12 atoms, 54 k-points, spin-polarised, 5 steps): 46 min on 16 vCPUs (AMD EPYC)", "notes_on_the_results": {"notes": ["D3's coefficients change steeply with this crystal's size, which may have given it a false cell, energy, modulus or magnetic order."]}}, {"method": "HSEsol's bands alone, averaged over about 0.1 eV", "program": "our DFT code", "qualified_as": {"Sommerfeld coefficient": "since those have a gap"}, "values": {"Sommerfeld coefficient": 0.0}, "minus_measured": {"Sommerfeld coefficient": -8.5}, "volume_above_measured_percent": 1.6, "magnetic_order": "antiferromagnetic", "vCPU_hours": 52, "longest_run": "Our DFT code, HSEsol relaxation (24 atoms, 16 k-points, spin-polarised, 5 steps): 44 min on 32 vCPUs (AMD EPYC)"}, {"method": "PBE0's bands alone, averaged over about 0.1 eV", "program": "our DFT code", "qualified_as": {"Sommerfeld coefficient": "since those have a gap"}, "values": {"Sommerfeld coefficient": 0.0}, "minus_measured": {"Sommerfeld coefficient": -8.5}, "volume_above_measured_percent": 6.5, "magnetic_order": "antiferromagnetic", "vCPU_hours": 16, "longest_run": "Our DFT code, PBE0 single point (24 atoms, 16 k-points, spin-polarised): 5.8 min on 32 vCPUs (Intel Xeon)"}, {"method": "r²SCAN0's bands alone, averaged over about 0.1 eV", "program": "our DFT code", "qualified_as": {"Sommerfeld coefficient": "since those have a gap"}, "values": {"Sommerfeld coefficient": 0.0}, "minus_measured": {"Sommerfeld coefficient": -8.5}, "volume_above_measured_percent": 7.8, "magnetic_order": "antiferromagnetic", "vCPU_hours": 15, "longest_run": "Our DFT code, r²SCAN0 single point (24 atoms, 16 k-points, spin-polarised): 5.8 min on 32 vCPUs (AMD EPYC)"}, {"method": "r²SCANh's bands alone, averaged over about 0.1 eV", "program": "our DFT code", "qualified_as": {"Sommerfeld coefficient": "since those have a gap"}, "values": {"Sommerfeld coefficient": 0.0}, "minus_measured": {"Sommerfeld coefficient": -8.5}, "volume_above_measured_percent": 5.8, "magnetic_order": "antiferromagnetic", "vCPU_hours": 12, "longest_run": "Our DFT code, PBEsol+U search for the lowest filling of the orbitals (12 atoms, 3×3×3 k-mesh, spin-polarised, light settings): 5.0 min on 4 vCPUs (Intel Xeon)"}]}, "without_a_value": [{"methods": ["SCAN in VASP"], "why": "Our set-up doesn't run it."}]}